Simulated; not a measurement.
{"formula": "PtTe", "space_group": "R-3m", "property": "Sommerfeld coefficient", "units": {"Sommerfeld coefficient": "mJ/(mol K²)"}, "notes": ["A measured coefficient includes the enhancement of the electrons' mass by phonons and by spin fluctuations.", "The measured volume is a single paper's, mostly at room temperature, and other papers' can differ from it by 1 or 2%.", "A value from a ground state's bands leaves out spin–orbit coupling.", "The starting structure is a measured one from the Crystallography Open Database, with 4 atoms in the primitive cell.", "A method without structure_from relaxed the crystal itself. Its time sums all of its runs on this crystal, with any search of magnetic orders. A method with structure_from starts from that ground state, whose runs its time leaves out, and so does one with relaxed_again_from, which then relaxes the crystal by its own method. Runs on elements and free atoms, which many crystals share, are mostly left out too. Machines differ, so like runs' times can differ severalfold. K-points are counted before symmetry."], "measured": [{"quantity": "Sommerfeld coefficient", "value": 3, "conditions": "from 0.63 to 2.3 K, from the heat capacity, on a single crystal", "source": "McGuire et al., arXiv:2203.06655, 2022"}], "calculated": {"the local density approximation": [{"method": "LDA's bands alone, averaged over about 0.1 eV", "program": "our DFT code", "values": {"Sommerfeld coefficient": 2.17}, "minus_measured": {"Sommerfeld coefficient": -0.83}, "volume_above_measured_percent": -2.8, "vCPU_hours": 0.076, "longest_run": "Our DFT code, LDA single point with band energies (4 atoms, 500 k-points, bands at 266 k-points): 10 s on 4 vCPUs (AMD EPYC)"}], "GGAs": [{"method": "AM05's bands alone, averaged over about 0.1 eV", "program": "VASP 6.6.1", "values": {"Sommerfeld coefficient": 2.24}, "minus_measured": {"Sommerfeld coefficient": -0.76}, "volume_above_measured_percent": 0.1}, {"method": "BLYP's bands alone, averaged over about 0.1 eV", "program": "our DFT code", "values": {"Sommerfeld coefficient": 2.61}, "minus_measured": {"Sommerfeld coefficient": -0.39}, "volume_above_measured_percent": 18.9, "vCPU_hours": 0.098, "longest_run": "Our DFT code, BLYP relaxation (4 atoms, 392 k-points, 7 steps): 11 s on 4 vCPUs (AMD EPYC)"}, {"method": "PBE's bands alone, averaged over about 0.1 eV", "program": "our DFT code", "values": {"Sommerfeld coefficient": 2.28}, "minus_measured": {"Sommerfeld coefficient": -0.72}, "volume_above_measured_percent": 5.7, "vCPU_hours": 0.097, "longest_run": "Our DFT code, PBE relaxation (4 atoms, 2,704 k-points, 7 steps): 14 s on 16 vCPUs (AMD EPYC)"}, {"method": "PBEsol's bands alone, averaged over about 0.1 eV", "program": "our DFT code", "values": {"Sommerfeld coefficient": 2.19}, "minus_measured": {"Sommerfeld coefficient": -0.81}, "volume_above_measured_percent": -0.7, "vCPU_hours": 0.074, "longest_run": "Our DFT code, PBEsol relaxation (4 atoms, 2,704 k-points, 6 steps): 9 s on 16 vCPUs (AMD EPYC)"}, {"method": "revPBE's bands alone, averaged over about 0.1 eV", "program": "our DFT code", "values": {"Sommerfeld coefficient": 2.32}, "minus_measured": {"Sommerfeld coefficient": -0.68}, "volume_above_measured_percent": 9.2, "vCPU_hours": 0.067, "longest_run": "Our DFT code, revPBE single point with band energies (4 atoms, 500 k-points, bands at 213 k-points): 8 s on 4 vCPUs (AMD EPYC)"}, {"method": "RPBE's bands alone, averaged over about 0.1 eV", "program": "our DFT code", "values": {"Sommerfeld coefficient": 2.35}, "minus_measured": {"Sommerfeld coefficient": -0.65}, "volume_above_measured_percent": 11.4, "vCPU_hours": 0.078, "longest_run": "Our DFT code, RPBE relaxation (4 atoms, 500 k-points, 8 steps): 9 s on 4 vCPUs (AMD EPYC)"}], "GGAs with dispersion forces": [{"method": "BEEF-vdW's bands alone, averaged over about 0.1 eV", "program": "VASP 6.6.1", "values": {"Sommerfeld coefficient": 2.42}, "minus_measured": {"Sommerfeld coefficient": -0.58}, "volume_above_measured_percent": 8.8}, {"method": "optB86b-vdW's bands alone, averaged over about 0.1 eV", "program": "VASP 6.6.1", "values": {"Sommerfeld coefficient": 2.39}, "minus_measured": {"Sommerfeld coefficient": -0.61}, "volume_above_measured_percent": 2.3}, {"method": "optB88-vdW's bands alone, averaged over about 0.1 eV", "program": "VASP 6.6.1", "values": {"Sommerfeld coefficient": 2.45}, "minus_measured": {"Sommerfeld coefficient": -0.55}, "volume_above_measured_percent": 5.3}, {"method": "PBE+D3's bands alone, averaged over about 0.1 eV", "program": "our DFT code", "values": {"Sommerfeld coefficient": 2.29}, "minus_measured": {"Sommerfeld coefficient": -0.71}, "volume_above_measured_percent": -1.3, "vCPU_hours": 0.11, "longest_run": "Our DFT code, PBE+D3 single point (8 atoms, 196 k-points, spin-polarised, light settings): 9 s on 4 vCPUs (AMD EPYC)"}, {"method": "rev-vdW-DF2's bands alone, averaged over about 0.1 eV", "program": "VASP 6.6.1", "values": {"Sommerfeld coefficient": 2.4}, "minus_measured": {"Sommerfeld coefficient": -0.6}, "volume_above_measured_percent": 2.6}, {"method": "revPBE+D3's bands alone, averaged over about 0.1 eV", "program": "our DFT code", "values": {"Sommerfeld coefficient": 2.33}, "minus_measured": {"Sommerfeld coefficient": -0.67}, "volume_above_measured_percent": -4.2, "vCPU_hours": 0.15, "longest_run": "Our DFT code, revPBE+D3 single point with band energies (4 atoms, 500 k-points, bands at 266 k-points): 16 s on 4 vCPUs (AMD EPYC)"}, {"method": "rVV10's bands alone, averaged over about 0.1 eV", "program": "VASP 6.6.1", "values": {"Sommerfeld coefficient": 2.54}, "minus_measured": {"Sommerfeld coefficient": -0.46}, "volume_above_measured_percent": 8.6}, {"method": "vdW-DF-cx's bands alone, averaged over about 0.1 eV", "program": "VASP 6.6.1", "values": {"Sommerfeld coefficient": 2.38}, "minus_measured": {"Sommerfeld coefficient": -0.62}, "volume_above_measured_percent": 0.1}, {"method": "vdW-DF2's bands alone, averaged over about 0.1 eV", "program": "VASP 6.6.1", "values": {"Sommerfeld coefficient": 2.79}, "minus_measured": {"Sommerfeld coefficient": -0.21}, "volume_above_measured_percent": 19.3}, {"method": "vdW-DF3-opt2's bands alone, averaged over about 0.1 eV", "program": "VASP 6.6.1", "values": {"Sommerfeld coefficient": 2.4}, "minus_measured": {"Sommerfeld coefficient": -0.6}, "volume_above_measured_percent": 2.1}], "meta-GGAs": [{"method": "LAK's bands alone, averaged over about 0.1 eV", "program": "VASP 6.6.1", "values": {"Sommerfeld coefficient": 2.22}, "minus_measured": {"Sommerfeld coefficient": -0.78}, "volume_above_measured_percent": 13.4}, {"method": "MS2's bands alone, averaged over about 0.1 eV", "program": "VASP 6.6.1", "values": {"Sommerfeld coefficient": 2.17}, "minus_measured": {"Sommerfeld coefficient": -0.83}, "volume_above_measured_percent": -0.9}, {"method": "OFR2's bands alone, averaged over about 0.1 eV", "program": "VASP 6.6.1", "values": {"Sommerfeld coefficient": 2.3}, "minus_measured": {"Sommerfeld coefficient": -0.7}, "volume_above_measured_percent": 0.9}, {"method": "revTPSS's bands alone, averaged over about 0.1 eV", "program": "VASP 6.6.1", "values": {"Sommerfeld coefficient": 2.2}, "minus_measured": {"Sommerfeld coefficient": -0.8}, "volume_above_measured_percent": 0.7}, {"method": "r²SCAN's bands alone, averaged over about 0.1 eV", "program": "our DFT code", "values": {"Sommerfeld coefficient": 2.11}, "minus_measured": {"Sommerfeld coefficient": -0.89}, "volume_above_measured_percent": 4.3, "vCPU_hours": 0.12, "longest_run": "Our DFT code, r²SCAN single point with density of states (4 atoms, 1,728 k-points): 15 s on 4 vCPUs (AMD EPYC)"}, {"method": "r²SCAN's bands alone, averaged over about 0.1 eV", "program": "VASP 6.6.1", "values": {"Sommerfeld coefficient": 2.15}, "minus_measured": {"Sommerfeld coefficient": -0.85}, "volume_above_measured_percent": 4.4}, {"method": "r²SCAN+D3's bands alone, averaged over about 0.1 eV", "program": "our DFT code", "values": {"Sommerfeld coefficient": 2.09}, "minus_measured": {"Sommerfeld coefficient": -0.91}, "volume_above_measured_percent": 0.6, "vCPU_hours": 0.083, "longest_run": "Our DFT code, r²SCAN+D3 relaxation (4 atoms, 2,704 k-points, 6 steps): 9 s on 16 vCPUs (AMD EPYC)"}, {"method": "r²SCAN+D4's bands alone, averaged over about 0.1 eV", "program": "our DFT code", "values": {"Sommerfeld coefficient": 2.09}, "minus_measured": {"Sommerfeld coefficient": -0.91}, "volume_above_measured_percent": 1.7, "vCPU_hours": 0.09, "longest_run": "Our DFT code, r²SCAN+D4 relaxation (4 atoms, 2,704 k-points, 5 steps): 36 s on 4 vCPUs (AMD EPYC)"}, {"method": "r²SCAN+rVV10's bands alone, averaged over about 0.1 eV", "program": "our DFT code", "values": {"Sommerfeld coefficient": 2.09}, "minus_measured": {"Sommerfeld coefficient": -0.91}, "volume_above_measured_percent": 1.2, "vCPU_hours": 0.097, "longest_run": "Our DFT code, r²SCAN+rVV10 relaxation (4 atoms, 2,704 k-points, 6 steps): 33 s on 4 vCPUs (Intel Xeon 6975P-C)"}, {"method": "SCAN's bands alone, averaged over about 0.1 eV", "program": "VASP 6.6.1", "values": {"Sommerfeld coefficient": 2.03}, "minus_measured": {"Sommerfeld coefficient": -0.97}, "volume_above_measured_percent": 1.4}]}}